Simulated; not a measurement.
{"formula": "U3Si", "space_group": "I4/mcm", "property": "cell", "units": {"volume": "Å³ per atom", "a": "Å", "c": "Å"}, "notes": ["The measured volume is a single paper's, mostly at room temperature, and other papers' can differ from it by 1 or 2%.", "A calculated cell leaves out zero-point and thermal expansion, unless its method names them.", "The starting structure is a measured one from the Crystallography Open Database, with 8 atoms in the primitive cell.", "Each ground state has the lowest of a few collinear magnetic orders, which needn't be the real crystal's.", "A method without structure_from relaxed the crystal itself. Its time sums all of its runs on this crystal, with any search of magnetic orders. A method with structure_from starts from that ground state, whose runs its time leaves out, and so does one with relaxed_again_from, which then relaxes the crystal by its own method. Runs on elements and free atoms, which many crystals share, are mostly left out too. Machines differ, so like runs' times can differ severalfold. K-points are counted before symmetry."], "measured": [{"quantity": "volume", "value": 19.77, "conditions": "at an unlisted temperature", "source": "Kimmel and Nadiv, Acta Crystallographica B 31, 1351, 1975; COD 2106537"}, {"quantity": "a", "value": 6.033, "conditions": "at an unlisted temperature", "source": "Kimmel and Nadiv, Acta Crystallographica B 31, 1351, 1975; COD 2106537"}, {"quantity": "c", "value": 8.69, "conditions": "at an unlisted temperature", "source": "Kimmel and Nadiv, Acta Crystallographica B 31, 1351, 1975; COD 2106537"}], "calculated": {"learned potentials": [{"method": "MACE-MPA-0 (a learned potential that was trained on PBE), at its own relaxed structure and not DFT's", "program": "UPET 0.3.1; MACE 0.3.16; ASE 3.30", "calculation": "a look by learned potentials", "values": {"volume": 18.93}, "minus_measured": {"volume": -0.84}, "vCPU_hours": 0.32, "longest_run": "The learned potentials MACE-MPA-0, PET-OMat and PET-OMATPES, relaxation in each (8 atoms): 36 s on 4 vCPUs (AMD EPYC)", "time_is_shared_with": ["PET-OMATPES", "PET-OMat"]}, {"method": "PET-OMat (a learned potential that was trained on PBE), at its own relaxed structure and not DFT's", "program": "UPET 0.3.1; MACE 0.3.16; ASE 3.30", "calculation": "a look by learned potentials", "values": {"volume": 19.09}, "minus_measured": {"volume": -0.68}, "vCPU_hours": 0.32, "longest_run": "The learned potentials MACE-MPA-0, PET-OMat and PET-OMATPES, relaxation in each (8 atoms): 36 s on 4 vCPUs (AMD EPYC)", "time_is_shared_with": ["PET-OMATPES", "MACE-MPA-0"]}, {"method": "PET-OMATPES (a learned potential that was trained on r²SCAN), at its own relaxed structure and not DFT's", "program": "UPET 0.3.1; MACE 0.3.16; ASE 3.30", "calculation": "a look by learned potentials", "values": {"volume": 19.03}, "minus_measured": {"volume": -0.74}, "vCPU_hours": 0.32, "longest_run": "The learned potentials MACE-MPA-0, PET-OMat and PET-OMATPES, relaxation in each (8 atoms): 36 s on 4 vCPUs (AMD EPYC)", "time_is_shared_with": ["PET-OMat", "MACE-MPA-0"]}], "the local density approximation": [{"method": "LDA", "program": "our DFT code", "values": {"volume": 18.07, "a": 5.871, "c": 8.388}, "minus_measured": {"volume": -1.7, "a": -0.162, "c": -0.302}, "volume_above_measured_percent": -8.6, "magnetic_order": "none", "vCPU_hours": 0.5, "longest_run": "Our DFT code, LDA single point (8 atoms, 6×6×6 k-mesh, spin-polarised, light settings): 82 s on 4 vCPUs (AMD EPYC)"}], "GGAs": [{"method": "AM05", "program": "VASP 6.6.1", "values": {"volume": 18.18, "a": 5.883, "c": 8.406}, "minus_measured": {"volume": -1.59, "a": -0.15, "c": -0.284}, "volume_above_measured_percent": -8.0, "magnetic_order": "none"}, {"method": "BLYP", "program": "our DFT code", "values": {"volume": 20.89, "a": 6.186, "c": 8.734}, "minus_measured": {"volume": 1.12, "a": 0.153, "c": 0.044}, "volume_above_measured_percent": 5.7, "magnetic_order": "none", "vCPU_hours": 1.4, "longest_run": "Our DFT code, BLYP single point (16 atoms, 96 k-points, spin-polarised, light settings): 6.7 min on 4 vCPUs (Intel Xeon)"}, {"method": "PBE", "program": "VASP 6.6.1", "values": {"volume": 19.23, "a": 6.006, "c": 8.53}, "minus_measured": {"volume": -0.54, "a": -0.027, "c": -0.16}, "volume_above_measured_percent": -2.7, "magnetic_order": "none"}, {"method": "PBE", "program": "our DFT code", "values": {"volume": 19.23, "a": 6.009, "c": 8.522}, "minus_measured": {"volume": -0.54, "a": -0.024, "c": -0.168}, "volume_above_measured_percent": -2.7, "magnetic_order": "none", "vCPU_hours": 0.89, "longest_run": "Our DFT code, PBE single point (16 atoms, 100 k-points, spin-polarised, light settings): 4.2 min on 4 vCPUs (Intel Xeon)"}, {"method": "PBEsol", "program": "our DFT code", "values": {"volume": 18.38, "a": 5.909, "c": 8.423}, "minus_measured": {"volume": -1.39, "a": -0.124, "c": -0.267}, "volume_above_measured_percent": -7.0, "magnetic_order": "none", "vCPU_hours": 0.59, "longest_run": "Our DFT code, PBEsol single point (8 atoms, 6×6×6 k-mesh, spin-polarised, light settings): 1.9 min on 4 vCPUs (AMD EPYC)"}, {"method": "PBEsol", "program": "VASP 6.6.1", "values": {"volume": 18.39, "a": 5.908, "c": 8.428}, "minus_measured": {"volume": -1.38, "a": -0.125, "c": -0.262}, "volume_above_measured_percent": -7.0, "magnetic_order": "none"}, {"method": "revPBE", "program": "our DFT code", "values": {"volume": 19.47, "a": 6.034, "c": 8.556}, "minus_measured": {"volume": -0.3, "a": 0.001, "c": -0.134}, "volume_above_measured_percent": -1.5, "magnetic_order": "none", "vCPU_hours": 0.83, "longest_run": "Our DFT code, revPBE single point (8 atoms, 200 k-points, spin-polarised, light settings): 3.1 min on 4 vCPUs (Intel Xeon)"}, {"method": "RPBE", "program": "our DFT code", "values": {"volume": 19.57, "a": 6.045, "c": 8.566}, "minus_measured": {"volume": -0.2, "a": 0.012, "c": -0.124}, "volume_above_measured_percent": -1.0, "magnetic_order": "none", "vCPU_hours": 1.2, "longest_run": "Our DFT code, RPBE single point (16 atoms, 100 k-points, spin-polarised, light settings): 4.5 min on 4 vCPUs (Intel Xeon)"}], "GGAs with dispersion forces": [{"method": "BEEF-vdW", "program": "VASP 6.6.1", "values": {"volume": 19.41, "a": 6.019, "c": 8.573}, "minus_measured": {"volume": -0.36, "a": -0.014, "c": -0.117}, "volume_above_measured_percent": -1.8, "magnetic_order": "none, undecided"}, {"method": "optB86b-vdW", "program": "VASP 6.6.1", "values": {"volume": 19.02, "a": 5.978, "c": 8.517}, "minus_measured": {"volume": -0.75, "a": -0.055, "c": -0.173}, "volume_above_measured_percent": -3.8, "magnetic_order": "none"}, {"method": "optB88-vdW", "program": "VASP 6.6.1", "values": {"volume": 19.61, "a": 6.041, "c": 8.596}, "minus_measured": {"volume": -0.16, "a": 0.008, "c": -0.094}, "volume_above_measured_percent": -0.8, "magnetic_order": "none"}, {"method": "PBE+D3", "program": "our DFT code", "values": {"volume": 18.43, "a": 5.914, "c": 8.431}, "minus_measured": {"volume": -1.34, "a": -0.119, "c": -0.259}, "volume_above_measured_percent": -6.8, "magnetic_order": "none", "vCPU_hours": 0.63, "longest_run": "Our DFT code, PBE+D3 single point (8 atoms, 6×6×6 k-mesh, spin-polarised, light settings): 1.8 min on 4 vCPUs (AMD EPYC)"}, {"method": "rev-vdW-DF2", "program": "VASP 6.6.1", "values": {"volume": 19.04, "a": 5.98, "c": 8.52}, "minus_measured": {"volume": -0.73, "a": -0.053, "c": -0.17}, "volume_above_measured_percent": -3.7, "magnetic_order": "none"}, {"method": "revPBE+D3", "program": "our DFT code", "values": {"volume": 18.05, "a": 5.867, "c": 8.388}, "minus_measured": {"volume": -1.72, "a": -0.166, "c": -0.302}, "volume_above_measured_percent": -8.7, "magnetic_order": "none", "vCPU_hours": 0.64, "longest_run": "Our DFT code, revPBE+D3 single point (8 atoms, 6×6×6 k-mesh, spin-polarised, light settings): 2.1 min on 4 vCPUs (AMD EPYC)"}, {"method": "rVV10", "program": "VASP 6.6.1", "values": {"volume": 20.31, "a": 6.111, "c": 8.701}, "minus_measured": {"volume": 0.54, "a": 0.078, "c": 0.011}, "volume_above_measured_percent": 2.7, "magnetic_order": "none"}, {"method": "vdW-DF-cx", "program": "VASP 6.6.1", "values": {"volume": 18.7, "a": 5.942, "c": 8.474}, "minus_measured": {"volume": -1.07, "a": -0.091, "c": -0.216}, "volume_above_measured_percent": -5.4, "magnetic_order": "none"}, {"method": "vdW-DF2", "program": "VASP 6.6.1", "values": {"volume": 22.02, "a": 6.293, "c": 8.897}, "minus_measured": {"volume": 2.25, "a": 0.26, "c": 0.207}, "volume_above_measured_percent": 11.4, "magnetic_order": "antiferromagnetic"}, {"method": "vdW-DF3-opt2", "program": "VASP 6.6.1", "values": {"volume": 18.97, "a": 5.969, "c": 8.519}, "minus_measured": {"volume": -0.8, "a": -0.064, "c": -0.171}, "volume_above_measured_percent": -4.0, "magnetic_order": "none"}], "meta-GGAs": [{"method": "LAK", "program": "VASP 6.6.1", "values": {"volume": 21.57, "a": 6.287, "c": 8.731}, "minus_measured": {"volume": 1.8, "a": 0.254, "c": 0.041}, "volume_above_measured_percent": 9.1, "magnetic_order": "antiferromagnetic"}, {"method": "MS2", "program": "VASP 6.6.1", "values": {"volume": 18.13, "a": 5.87, "c": 8.422}, "minus_measured": {"volume": -1.64, "a": -0.163, "c": -0.268}, "volume_above_measured_percent": -8.3, "magnetic_order": "none"}, {"method": "OFR2", "program": "VASP 6.6.1", "values": {"volume": 18.59, "a": 5.928, "c": 8.465}, "minus_measured": {"volume": -1.18, "a": -0.105, "c": -0.225}, "volume_above_measured_percent": -5.9, "magnetic_order": "none"}, {"method": "revTPSS", "program": "VASP 6.6.1", "values": {"volume": 18.37, "a": 5.89, "c": 8.473}, "minus_measured": {"volume": -1.4, "a": -0.143, "c": -0.217}, "volume_above_measured_percent": -7.1, "magnetic_order": "none"}, {"method": "r²SCAN", "program": "our DFT code", "values": {"volume": 19.06, "a": 5.971, "c": 8.553}, "minus_measured": {"volume": -0.71, "a": -0.062, "c": -0.137}, "volume_above_measured_percent": -3.6, "magnetic_order": "ferromagnetic", "vCPU_hours": 5.6, "longest_run": "Our DFT code, r²SCAN single point (8 atoms, 200 k-points, spin-polarised, light settings): 5.2 min on 4 vCPUs (Intel Xeon)"}, {"method": "r²SCAN", "program": "VASP 6.6.1", "values": {"volume": 19.07, "a": 5.979, "c": 8.536}, "minus_measured": {"volume": -0.7, "a": -0.054, "c": -0.154}, "volume_above_measured_percent": -3.5, "magnetic_order": "ferromagnetic, undecided"}, {"method": "r²SCAN+D3", "program": "our DFT code", "values": {"volume": 18.68, "a": 5.928, "c": 8.503}, "minus_measured": {"volume": -1.09, "a": -0.105, "c": -0.187}, "volume_above_measured_percent": -5.5, "magnetic_order": "ferromagnetic, undecided", "vCPU_hours": 3.5, "longest_run": "Our DFT code, r²SCAN+D3 single point (8 atoms, 200 k-points, spin-polarised, light settings): 4.4 min on 4 vCPUs (AMD EPYC)"}, {"method": "r²SCAN+D4", "program": "our DFT code", "values": {"volume": 18.85, "a": 5.946, "c": 8.528}, "minus_measured": {"volume": -0.92, "a": -0.087, "c": -0.162}, "volume_above_measured_percent": -4.7, "magnetic_order": "ferromagnetic", "vCPU_hours": 3.8, "longest_run": "Our DFT code, r²SCAN+D4 single point (8 atoms, 200 k-points, spin-polarised, light settings): 3.9 min on 4 vCPUs (Intel Xeon)"}, {"method": "r²SCAN+rVV10", "program": "our DFT code", "values": {"volume": 18.79, "a": 5.94, "c": 8.524}, "minus_measured": {"volume": -0.98, "a": -0.093, "c": -0.166}, "volume_above_measured_percent": -4.9, "magnetic_order": "ferromagnetic, undecided", "vCPU_hours": 4.3, "longest_run": "Our DFT code, r²SCAN+rVV10 relaxation (8 atoms, 600 k-points, spin-polarised, 5 steps): 3.8 min on 16 vCPUs (AMD EPYC)"}, {"method": "SCAN", "program": "VASP 6.6.1", "notes": ["In our first four compounds of uranium, SCAN in VASP lay unusually far from r²SCAN, by 0.6 to 0.9 eV per U and 3 to 5% in volume. We haven't checked whether that comes from the functional or from its PAW file, which was made for PBE."], "values": {"volume": 18.08, "a": 5.89, "c": 8.341}, "minus_measured": {"volume": -1.69, "a": -0.143, "c": -0.349}, "volume_above_measured_percent": -8.5, "magnetic_order": "none"}], "hybrid functionals": [{"method": "B3LYP", "program": "our DFT code", "values": {"volume": 21.62}, "minus_measured": {"volume": 1.85}, "volume_above_measured_percent": 9.3, "magnetic_order": "ferrimagnetic", "vCPU_hours": 46, "longest_run": "Our DFT code, B3LYP relaxation (16 atoms, 54 k-points, spin-polarised, 11 steps): 75 min on 16 vCPUs (AMD EPYC)", "notes_on_the_results": {"notes": ["Its relaxed structure has space group P4/mbm."]}}, {"method": "HSE06", "program": "our DFT code", "values": {"volume": 19.44, "a": 6.055, "c": 8.481}, "minus_measured": {"volume": -0.33, "a": 0.022, "c": -0.209}, "volume_above_measured_percent": -1.7, "magnetic_order": "antiferromagnetic", "vCPU_hours": 25, "longest_run": "Our DFT code, HSE06 relaxation (16 atoms, 54 k-points, spin-polarised, 6 steps): 26 min on 16 vCPUs (AMD EPYC)"}, {"method": "HSE06+D3", "program": "our DFT code", "values": {"volume": 18.12, "a": 5.894, "c": 8.348}, "minus_measured": {"volume": -1.65, "a": -0.139, "c": -0.342}, "volume_above_measured_percent": -8.3, "magnetic_order": "antiferromagnetic", "vCPU_hours": 16, "longest_run": "Our DFT code, HSE06+D3 relaxation (8 atoms, 75 k-points, spin-polarised, 6 steps): 22 min on 16 vCPUs (AMD EPYC)"}, {"method": "HSEsol", "program": "our DFT code", "values": {"volume": 18.82, "a": 5.983, "c": 8.413}, "minus_measured": {"volume": -0.95, "a": -0.05, "c": -0.277}, "volume_above_measured_percent": -4.8, "magnetic_order": "antiferromagnetic", "vCPU_hours": 26, "longest_run": "Our DFT code, HSEsol relaxation (16 atoms, 54 k-points, spin-polarised, 6 steps): 35 min on 16 vCPUs (AMD EPYC)"}, {"method": "PBE0", "program": "our DFT code", "values": {"volume": 18.64, "a": 5.892, "c": 8.592}, "minus_measured": {"volume": -1.13, "a": -0.141, "c": -0.098}, "volume_above_measured_percent": -5.7, "magnetic_order": "ferrimagnetic", "vCPU_hours": 50, "longest_run": "Our DFT code, PBE0 relaxation (16 atoms, 54 k-points, spin-polarised, 8 steps): 64 min on 16 vCPUs (AMD EPYC)"}, {"method": "r²SCAN0", "program": "our DFT code", "values": {"volume": 22.99, "a": 6.473, "c": 8.779}, "minus_measured": {"volume": 3.22, "a": 0.44, "c": 0.089}, "volume_above_measured_percent": 16.3, "magnetic_order": "ferrimagnetic", "vCPU_hours": 80, "longest_run": "Our DFT code, r²SCAN0 single point, with its SCF unconverged (16 atoms, 54 k-points, spin-polarised): 85 min on 16 vCPUs (AMD EPYC)"}, {"method": "r²SCANh", "program": "our DFT code", "values": {"volume": 19.35, "a": 6.062, "c": 8.426}, "minus_measured": {"volume": -0.42, "a": 0.029, "c": -0.264}, "volume_above_measured_percent": -2.1, "magnetic_order": "antiferromagnetic, undecided", "vCPU_hours": 22, "longest_run": "Our DFT code, r²SCANh relaxation (16 atoms, 54 k-points, spin-polarised, 6 steps): 24 min on 16 vCPUs (AMD EPYC)"}]}, "without_a_value": [{"methods": ["r²SCAN in ABINIT"], "why": "Our set-up doesn't run it."}, {"methods": ["r²SCAN-L in VASP"], "why": "It gave no result. The electrons settled in another state when the bands were calculated."}]}